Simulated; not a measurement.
{"formula": "Cr23C6", "space_group": "Fm-3m", "property": "cell", "units": {"volume": "Å³ per atom", "a": "Å"}, "notes": ["The measured volume is a single paper's, mostly at room temperature, and other papers' can differ from it by 1 or 2%.", "A calculated cell leaves out zero-point and thermal expansion, unless its method names them.", "The starting structure is a measured one from the Crystallography Open Database, with 29 atoms in the primitive cell.", "Each ground state has the lowest of a few collinear magnetic orders, which needn't be the real crystal's.", "A method without structure_from relaxed the crystal itself. Its time sums all of its runs on this crystal, with any search of magnetic orders. A method with structure_from starts from that ground state, whose runs its time leaves out, and so does one with relaxed_again_from, which then relaxes the crystal by its own method. Runs on elements and free atoms, which many crystals share, are mostly left out too. Machines differ, so like runs' times can differ severalfold. K-points are counted before symmetry."], "measured": [{"quantity": "volume", "value": 10.41, "conditions": "at an unlisted temperature", "source": "Bowman et al., Acta Crystallographica B 28, 3102, 1972; COD 2107332"}, {"quantity": "a", "value": 10.65, "conditions": "at an unlisted temperature", "source": "Bowman et al., Acta Crystallographica B 28, 3102, 1972; COD 2107332"}], "calculated": {"learned potentials": [{"method": "MACE-MPA-0 (a learned potential that was trained on PBE), at its own relaxed structure and not DFT's", "program": "UPET 0.3.1; MACE 0.3.16; ASE 3.30", "calculation": "a look by learned potentials", "values": {"volume": 10.06}, "minus_measured": {"volume": -0.35}, "vCPU_hours": 0.29, "longest_run": "The learned potentials MACE-MPA-0, PET-MAD, PET-OMat and PET-OMATPES, relaxation in each (29 atoms): 47 s on 4 vCPUs (AMD EPYC)", "time_is_shared_with": ["PET-OMATPES", "PET-OMat"]}, {"method": "PET-OMat (a learned potential that was trained on PBE), at its own relaxed structure and not DFT's", "program": "UPET 0.3.1; MACE 0.3.16; ASE 3.30", "calculation": "a look by learned potentials", "values": {"volume": 10.09}, "minus_measured": {"volume": -0.32}, "vCPU_hours": 0.29, "longest_run": "The learned potentials MACE-MPA-0, PET-MAD, PET-OMat and PET-OMATPES, relaxation in each (29 atoms): 47 s on 4 vCPUs (AMD EPYC)", "time_is_shared_with": ["PET-OMATPES", "MACE-MPA-0"]}, {"method": "PET-OMATPES (a learned potential that was trained on r²SCAN), at its own relaxed structure and not DFT's", "program": "UPET 0.3.1; MACE 0.3.16; ASE 3.30", "calculation": "a look by learned potentials", "values": {"volume": 9.96}, "minus_measured": {"volume": -0.45}, "vCPU_hours": 0.29, "longest_run": "The learned potentials MACE-MPA-0, PET-MAD, PET-OMat and PET-OMATPES, relaxation in each (29 atoms): 47 s on 4 vCPUs (AMD EPYC)", "time_is_shared_with": ["PET-OMat", "MACE-MPA-0"]}], "the local density approximation": [{"method": "LDA", "program": "our DFT code", "values": {"volume": 9.55, "a": 10.348}, "minus_measured": {"volume": -0.86, "a": -0.302}, "volume_above_measured_percent": -8.3, "magnetic_order": "none", "vCPU_hours": 1.4, "longest_run": "Our DFT code, LDA single point (29 atoms, 5×5×5 k-mesh, spin-polarised, light settings): 83 s on 4 vCPUs (AMD EPYC)"}], "GGAs": [{"method": "AM05", "program": "VASP 6.6.1", "values": {"volume": 9.75, "a": 10.42}, "minus_measured": {"volume": -0.66, "a": -0.23}, "volume_above_measured_percent": -6.3, "magnetic_order": "none"}, {"method": "BLYP", "program": "our DFT code", "values": {"volume": 10.46, "a": 10.665}, "minus_measured": {"volume": 0.05, "a": 0.015}, "volume_above_measured_percent": 0.4, "magnetic_order": "none", "vCPU_hours": 5.5, "longest_run": "Our DFT code, BLYP single point, with its SCF unconverged (29 atoms, 5×5×5 k-mesh, spin-polarised, light settings): 3.5 min on 4 vCPUs (AMD EPYC)"}, {"method": "PBE", "program": "VASP 6.6.1", "values": {"volume": 10.11, "a": 10.547}, "minus_measured": {"volume": -0.3, "a": -0.103}, "volume_above_measured_percent": -2.9, "magnetic_order": "none"}, {"method": "PBE", "program": "our DFT code", "values": {"volume": 10.1, "a": 10.544}, "minus_measured": {"volume": -0.31, "a": -0.106}, "volume_above_measured_percent": -3.0, "magnetic_order": "none", "vCPU_hours": 2.1, "longest_run": "Our DFT code, PBE single point (29 atoms, 5×5×5 k-mesh, spin-polarised, light settings): 1.9 min on 16 vCPUs (Intel Xeon)"}, {"method": "PBEsol", "program": "our DFT code", "values": {"volume": 9.79, "a": 10.433}, "minus_measured": {"volume": -0.62, "a": -0.217}, "volume_above_measured_percent": -6.0, "magnetic_order": "none", "vCPU_hours": 2.1, "longest_run": "Our DFT code, PBEsol single point (29 atoms, 5×5×5 k-mesh, spin-polarised, light settings): 2.2 min on 16 vCPUs (AMD EPYC)"}, {"method": "PBEsol", "program": "VASP 6.6.1", "values": {"volume": 9.8, "a": 10.436}, "minus_measured": {"volume": -0.61, "a": -0.214}, "volume_above_measured_percent": -5.9, "magnetic_order": "none"}, {"method": "revPBE", "program": "our DFT code", "values": {"volume": 10.24, "a": 10.59}, "minus_measured": {"volume": -0.17, "a": -0.06}, "volume_above_measured_percent": -1.7, "magnetic_order": "none", "vCPU_hours": 2.3, "longest_run": "Our DFT code, revPBE single point (29 atoms, 5×5×5 k-mesh, spin-polarised, light settings): 2.3 min on 16 vCPUs (AMD EPYC)"}, {"method": "RPBE", "program": "our DFT code", "values": {"volume": 10.29, "a": 10.608}, "minus_measured": {"volume": -0.12, "a": -0.042}, "volume_above_measured_percent": -1.2, "magnetic_order": "none", "vCPU_hours": 7.0, "longest_run": "Our DFT code, RPBE relaxation (29 atoms, 5×5×5 k-mesh, spin-polarised, 9 steps): 4.2 min on 16 vCPUs (AMD EPYC)"}], "GGAs with dispersion forces": [{"method": "BEEF-vdW", "program": "VASP 6.6.1", "values": {"volume": 10.15, "a": 10.558}, "minus_measured": {"volume": -0.26, "a": -0.092}, "volume_above_measured_percent": -2.6, "magnetic_order": "none"}, {"method": "optB86b-vdW", "program": "VASP 6.6.1", "values": {"volume": 9.95, "a": 10.489}, "minus_measured": {"volume": -0.46, "a": -0.161}, "volume_above_measured_percent": -4.5, "magnetic_order": "none"}, {"method": "optB88-vdW", "program": "VASP 6.6.1", "values": {"volume": 10.08, "a": 10.534}, "minus_measured": {"volume": -0.33, "a": -0.116}, "volume_above_measured_percent": -3.2, "magnetic_order": "none"}, {"method": "PBE+D3", "program": "our DFT code", "values": {"volume": 9.86, "a": 10.458}, "minus_measured": {"volume": -0.55, "a": -0.192}, "volume_above_measured_percent": -5.3, "magnetic_order": "none", "vCPU_hours": 2.4, "longest_run": "Our DFT code, PBE+D3 single point (58 atoms, 64 k-points, spin-polarised, light settings): 2.0 min on 16 vCPUs (AMD EPYC)"}, {"method": "rev-vdW-DF2", "program": "VASP 6.6.1", "values": {"volume": 9.96, "a": 10.495}, "minus_measured": {"volume": -0.45, "a": -0.155}, "volume_above_measured_percent": -4.3, "magnetic_order": "none"}, {"method": "revPBE+D3", "program": "our DFT code", "values": {"volume": 9.76, "a": 10.422}, "minus_measured": {"volume": -0.65, "a": -0.228}, "volume_above_measured_percent": -6.3, "magnetic_order": "none", "vCPU_hours": 2.5, "longest_run": "Our DFT code, revPBE+D3 single point (58 atoms, 64 k-points, spin-polarised, light settings): 2.2 min on 16 vCPUs (AMD EPYC)"}, {"method": "rVV10", "program": "VASP 6.6.1", "values": {"volume": 10.27, "a": 10.599}, "minus_measured": {"volume": -0.14, "a": -0.051}, "volume_above_measured_percent": -1.4, "magnetic_order": "none"}, {"method": "vdW-DF-cx", "program": "VASP 6.6.1", "values": {"volume": 9.85, "a": 10.454}, "minus_measured": {"volume": -0.56, "a": -0.196}, "volume_above_measured_percent": -5.4, "magnetic_order": "none"}, {"method": "vdW-DF2", "program": "VASP 6.6.1", "values": {"volume": 10.65, "a": 10.73}, "minus_measured": {"volume": 0.24, "a": 0.08}, "volume_above_measured_percent": 2.3, "magnetic_order": "none"}, {"method": "vdW-DF3-opt2", "program": "VASP 6.6.1", "values": {"volume": 9.93, "a": 10.484}, "minus_measured": {"volume": -0.48, "a": -0.166}, "volume_above_measured_percent": -4.6, "magnetic_order": "none"}], "meta-GGAs": [{"method": "LAK", "program": "VASP 6.6.1", "values": {"volume": 11.75, "a": 11.088}, "minus_measured": {"volume": 1.34, "a": 0.438}, "volume_above_measured_percent": 12.8, "magnetic_order": "ferrimagnetic, undecided"}, {"method": "OFR2", "program": "VASP 6.6.1", "values": {"volume": 9.89, "a": 10.467}, "minus_measured": {"volume": -0.52, "a": -0.183}, "volume_above_measured_percent": -5.1, "magnetic_order": "none"}, {"method": "revTPSS", "program": "VASP 6.6.1", "values": {"volume": 9.87, "a": 10.461}, "minus_measured": {"volume": -0.54, "a": -0.189}, "volume_above_measured_percent": -5.2, "magnetic_order": "none"}, {"method": "r²SCAN", "program": "our DFT code", "values": {"volume": 10.61, "a": 10.715}, "minus_measured": {"volume": 0.2, "a": 0.065}, "volume_above_measured_percent": 1.9, "magnetic_order": "ferrimagnetic, undecided", "vCPU_hours": 141, "longest_run": "Our DFT code, r²SCAN relaxation (29 atoms, 5×5×5 k-mesh, spin-polarised, 15 steps): 54 min on 16 vCPUs (AMD EPYC)"}, {"method": "r²SCAN", "program": "VASP 6.6.1", "values": {"volume": 10.43, "a": 10.657}, "minus_measured": {"volume": 0.02, "a": 0.007}, "volume_above_measured_percent": 0.2, "magnetic_order": "ferrimagnetic, undecided"}, {"method": "r²SCAN+D3", "program": "our DFT code", "values": {"volume": 10.21, "a": 10.58}, "minus_measured": {"volume": -0.2, "a": -0.07}, "volume_above_measured_percent": -2.0, "magnetic_order": "ferrimagnetic, undecided", "vCPU_hours": 125, "longest_run": "Our DFT code, r²SCAN+D3 single point (58 atoms, 64 k-points, spin-polarised, light settings): 20 min on 32 vCPUs (AMD EPYC)"}, {"method": "r²SCAN+D4", "program": "our DFT code", "values": {"volume": 10.35, "a": 10.627}, "minus_measured": {"volume": -0.06, "a": -0.023}, "volume_above_measured_percent": -0.6, "magnetic_order": "ferrimagnetic, undecided", "vCPU_hours": 97, "longest_run": "Our DFT code, r²SCAN+D4 single point, with its SCF unconverged (29 atoms, 5×5×5 k-mesh, spin-polarised, light settings): 20 min on 16 vCPUs (Intel Xeon)"}, {"method": "r²SCAN+rVV10", "program": "our DFT code", "values": {"volume": 10.33, "a": 10.62}, "minus_measured": {"volume": -0.08, "a": -0.03}, "volume_above_measured_percent": -0.8, "magnetic_order": "ferrimagnetic, undecided", "vCPU_hours": 123, "longest_run": "Our DFT code, r²SCAN+rVV10 single point (58 atoms, 64 k-points, spin-polarised, light settings): 27 min on 32 vCPUs (AMD EPYC)"}, {"method": "SCAN", "program": "VASP 6.6.1", "values": {"volume": 10.25, "a": 10.594}, "minus_measured": {"volume": -0.16, "a": -0.056}, "volume_above_measured_percent": -1.6, "magnetic_order": "ferrimagnetic, undecided"}], "hybrid functionals": [{"method": "B3LYP", "program": "our DFT code", "values": {"volume": 12.14}, "minus_measured": {"volume": 1.73}, "volume_above_measured_percent": 16.6, "magnetic_order": "ferrimagnetic, undecided", "vCPU_hours": 467, "longest_run": "Our DFT code, B3LYP relaxation (29 atoms, 3×3×3 k-mesh, spin-polarised, 8 steps): 95 min on 32 vCPUs (AMD EPYC)"}, {"method": "HSE06", "program": "our DFT code", "values": {"volume": 12.04}, "minus_measured": {"volume": 1.63}, "volume_above_measured_percent": 15.6, "magnetic_order": "ferrimagnetic, undecided", "vCPU_hours": 313, "longest_run": "Our DFT code, HSE06 relaxation (29 atoms, 3×3×3 k-mesh, spin-polarised, 7 steps): 3.0 h on 32 vCPUs (AMD EPYC)"}, {"method": "HSE06+D3", "program": "our DFT code", "values": {"volume": 11.47}, "minus_measured": {"volume": 1.06}, "volume_above_measured_percent": 10.1, "magnetic_order": "ferrimagnetic, undecided", "vCPU_hours": 293, "longest_run": "Our DFT code, HSE06 single point with band energies (29 atoms, 60 k-points, bands at 12 k-points, spin-polarised): 99 min on 32 vCPUs (Intel Xeon)"}, {"method": "HSEsol", "program": "our DFT code", "values": {"volume": 11.52}, "minus_measured": {"volume": 1.11}, "volume_above_measured_percent": 10.6, "magnetic_order": "ferrimagnetic, undecided", "vCPU_hours": 237, "longest_run": "Our DFT code, HSEsol relaxation (29 atoms, 3×3×3 k-mesh, spin-polarised, 7 steps): 71 min on 32 vCPUs (AMD EPYC)"}, {"method": "PBE0", "program": "our DFT code", "values": {"volume": 12.0}, "minus_measured": {"volume": 1.59}, "volume_above_measured_percent": 15.2, "magnetic_order": "ferrimagnetic, undecided", "vCPU_hours": 554, "longest_run": "Our DFT code, PBE0 single point (29 atoms, 3×3×3 k-mesh, spin-polarised): 2.4 h on 32 vCPUs (AMD EPYC)"}, {"method": "r²SCAN0", "program": "our DFT code", "values": {"volume": 12.36}, "minus_measured": {"volume": 1.95}, "volume_above_measured_percent": 18.7, "magnetic_order": "ferrimagnetic, undecided", "vCPU_hours": 763, "longest_run": "Our DFT code, r²SCAN0 relaxation (29 atoms, 3×3×3 k-mesh, spin-polarised, 13 steps): 2.1 h on 32 vCPUs (AMD EPYC)"}, {"method": "r²SCANh", "program": "our DFT code", "values": {"volume": 11.76}, "minus_measured": {"volume": 1.35}, "volume_above_measured_percent": 13.0, "magnetic_order": "ferrimagnetic, undecided", "vCPU_hours": 404, "longest_run": "Our DFT code, r²SCANh relaxation (29 atoms, 3×3×3 k-mesh, spin-polarised, 7 steps): 58 min on 32 vCPUs (Intel Xeon)"}]}, "without_a_value": [{"methods": ["r²SCAN in ABINIT"], "why": "It gave no result. It was stopped before it finished."}, {"methods": ["PBE+U in our DFT code"], "why": "Our set-up doesn't run it: PBE+U's Hubbard U and elements' energies were fitted to oxides, and don't hold in an alloy."}, {"methods": ["MS2 in VASP"], "why": "It gave no result. The electrons did not reach self-consistency."}, {"methods": ["r²SCAN-L in VASP"], "why": "It gave no result. The electrons settled in another state when the bands were calculated."}], "notes_on_the_results": {"notes_on_several_methods": [{"methods": ["B3LYP", "HSE06", "HSE06+D3", "HSEsol", "PBE0", "r²SCAN0", "r²SCANh"], "note": "Its relaxed structure has space group P1."}]}}